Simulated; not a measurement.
{"formula": "WSe2", "space_group": "P6_3/mmc", "property": "cell", "units": {"volume": "Å³ per atom", "a": "Å", "c": "Å"}, "notes": ["The measured volume is a single paper's, mostly at room temperature, and other papers' can differ from it by 1 or 2%.", "A calculated cell leaves out zero-point and thermal expansion, unless its method names them.", "The starting structure is a measured one from the Crystallography Open Database, with 6 atoms in the primitive cell.", "The ground states with a U are in PBE+U (U = 6.2 eV on W).", "A method without structure_from relaxed the crystal itself. Its time sums all of its runs on this crystal, with any search of magnetic orders. A method with structure_from starts from that ground state, whose runs its time leaves out, and so does one with relaxed_again_from, which then relaxes the crystal by its own method. Runs on elements and free atoms, which many crystals share, are mostly left out too. Machines differ, so like runs' times can differ severalfold. K-points are counted before symmetry."], "caution": "Some of these results are doubtful; see the notes after them.", "measured": [{"quantity": "volume", "value": 20.15, "conditions": "at an unlisted temperature", "source": "Schutte et al., Journal of Solid State Chemistry, 1987; COD 9012193"}, {"quantity": "a", "value": 3.282, "conditions": "at an unlisted temperature", "source": "Schutte et al., Journal of Solid State Chemistry, 1987; COD 9012193"}, {"quantity": "c", "value": 12.96, "conditions": "at an unlisted temperature", "source": "Schutte et al., Journal of Solid State Chemistry, 1987; COD 9012193"}], "calculated": {"the local density approximation": [{"method": "LDA", "program": "our DFT code", "values": {"volume": 19.54, "a": 3.25, "c": 12.818}, "minus_measured": {"volume": -0.61, "a": -0.032, "c": -0.142}, "volume_above_measured_percent": -3.0, "vCPU_hours": 0.053, "longest_run": "Our DFT code, LDA single point with band energies (6 atoms, 300 k-points, bands at 124 k-points): 12 s on 4 vCPUs (Intel Xeon)"}], "GGAs": [{"method": "AM05", "program": "VASP 6.6.1", "caution": "Some of these results are doubtful; see the notes after them.", "values": {"volume": 31.63}, "minus_measured": {"volume": 11.48}, "volume_above_measured_percent": 57.0}, {"method": "BLYP", "program": "our DFT code", "caution": "Some of these results are doubtful; see the notes after them.", "values": {"volume": 43.23}, "minus_measured": {"volume": 23.08}, "volume_above_measured_percent": 114.5, "vCPU_hours": 0.18, "longest_run": "Our DFT code, BLYP relaxation (6 atoms, 98 k-points, 31 steps): 82 s on 4 vCPUs (Intel Xeon)"}, {"method": "PBE", "program": "VASP 6.6.1", "caution": "Some of these results are doubtful; see the notes after them.", "values": {"volume": 24.36, "a": 3.321, "c": 15.304}, "minus_measured": {"volume": 4.21, "a": 0.039, "c": 2.344}, "volume_above_measured_percent": 20.9}, {"method": "PBE", "program": "our DFT code", "caution": "Some of these results are doubtful; see the notes after them.", "values": {"volume": 24.27, "a": 3.321, "c": 15.251}, "minus_measured": {"volume": 4.12, "a": 0.039, "c": 2.291}, "volume_above_measured_percent": 20.5, "vCPU_hours": 0.072, "longest_run": "Our DFT code, PBE relaxation (6 atoms, 98 k-points, 10 steps): 17 s on 4 vCPUs (Intel Xeon)"}, {"method": "PBEsol", "program": "our DFT code", "values": {"volume": 20.42, "a": 3.271, "c": 13.224}, "minus_measured": {"volume": 0.27, "a": -0.011, "c": 0.264}, "volume_above_measured_percent": 1.4, "vCPU_hours": 0.059, "longest_run": "Our DFT code, PBEsol relaxation (6 atoms, 98 k-points, 9 steps): 12 s on 4 vCPUs (Intel Xeon)"}, {"method": "PBEsol", "program": "VASP 6.6.1", "values": {"volume": 20.43, "a": 3.272, "c": 13.223}, "minus_measured": {"volume": 0.28, "a": -0.01, "c": 0.263}, "volume_above_measured_percent": 1.4}, {"method": "revPBE", "program": "our DFT code", "caution": "Some of these results are doubtful; see the notes after them.", "values": {"volume": 30.99, "a": 3.34, "c": 19.239}, "minus_measured": {"volume": 10.84, "a": 0.058, "c": 6.279}, "volume_above_measured_percent": 53.8, "vCPU_hours": 0.082, "longest_run": "Our DFT code, revPBE relaxation (6 atoms, 98 k-points, 16 steps): 39 s on 4 vCPUs (Intel Xeon)"}, {"method": "RPBE", "program": "our DFT code", "caution": "Some of these results are doubtful; see the notes after them.", "values": {"volume": 28.35, "a": 3.348, "c": 17.527}, "minus_measured": {"volume": 8.2, "a": 0.066, "c": 4.567}, "volume_above_measured_percent": 40.7, "vCPU_hours": 0.054, "longest_run": "Our DFT code, RPBE relaxation (6 atoms, 98 k-points, 11 steps): 17 s on 4 vCPUs (Intel Xeon)"}], "GGAs with dispersion forces": [{"method": "BEEF-vdW", "program": "VASP 6.6.1", "values": {"volume": 22.54, "a": 3.329, "c": 14.092}, "minus_measured": {"volume": 2.39, "a": 0.047, "c": 1.132}, "volume_above_measured_percent": 11.9}, {"method": "optB86b-vdW", "program": "VASP 6.6.1", "values": {"volume": 20.62, "a": 3.3, "c": 13.121}, "minus_measured": {"volume": 0.47, "a": 0.018, "c": 0.161}, "volume_above_measured_percent": 2.3}, {"method": "optB88-vdW", "program": "VASP 6.6.1", "values": {"volume": 21.18, "a": 3.33, "c": 13.233}, "minus_measured": {"volume": 1.03, "a": 0.048, "c": 0.273}, "volume_above_measured_percent": 5.1}, {"method": "PBE+D3", "program": "our DFT code", "values": {"volume": 19.84, "a": 3.279, "c": 12.786}, "minus_measured": {"volume": -0.31, "a": -0.003, "c": -0.174}, "volume_above_measured_percent": -1.5, "vCPU_hours": 0.074, "longest_run": "Our DFT code, PBE+D3 relaxation (6 atoms, 363 k-points, 4 steps): 17 s on 4 vCPUs (Intel Xeon)"}, {"method": "rev-vdW-DF2", "program": "VASP 6.6.1", "values": {"volume": 20.61, "a": 3.301, "c": 13.098}, "minus_measured": {"volume": 0.46, "a": 0.019, "c": 0.138}, "volume_above_measured_percent": 2.3}, {"method": "revPBE+D3", "program": "our DFT code", "values": {"volume": 19.06, "a": 3.257, "c": 12.452}, "minus_measured": {"volume": -1.09, "a": -0.025, "c": -0.508}, "volume_above_measured_percent": -5.4, "vCPU_hours": 0.076, "longest_run": "Our DFT code, revPBE+D3 relaxation (6 atoms, 243 k-points, 5 steps): 17 s on 4 vCPUs (Intel Xeon)"}, {"method": "rVV10", "program": "VASP 6.6.1", "values": {"volume": 21.48, "a": 3.357, "c": 13.206}, "minus_measured": {"volume": 1.33, "a": 0.075, "c": 0.246}, "volume_above_measured_percent": 6.6}, {"method": "vdW-DF-cx", "program": "VASP 6.6.1", "values": {"volume": 20.18, "a": 3.281, "c": 12.992}, "minus_measured": {"volume": 0.03, "a": -0.001, "c": 0.032}, "volume_above_measured_percent": 0.2}, {"method": "vdW-DF2", "program": "VASP 6.6.1", "values": {"volume": 23.45, "a": 3.44, "c": 13.726}, "minus_measured": {"volume": 3.3, "a": 0.158, "c": 0.766}, "volume_above_measured_percent": 16.4}, {"method": "vdW-DF3-opt2", "program": "VASP 6.6.1", "values": {"volume": 20.44, "a": 3.296, "c": 13.033}, "minus_measured": {"volume": 0.29, "a": 0.014, "c": 0.073}, "volume_above_measured_percent": 1.4}], "meta-GGAs": [{"method": "LAK", "program": "VASP 6.6.1", "values": {"volume": 22.31, "a": 3.346, "c": 13.804}, "minus_measured": {"volume": 2.16, "a": 0.064, "c": 0.844}, "volume_above_measured_percent": 10.7}, {"method": "MS2", "program": "VASP 6.6.1", "values": {"volume": 21.7, "a": 3.279, "c": 13.979}, "minus_measured": {"volume": 1.55, "a": -0.003, "c": 1.019}, "volume_above_measured_percent": 7.7}, {"method": "OFR2", "program": "VASP 6.6.1", "values": {"volume": 20.88, "a": 3.292, "c": 13.347}, "minus_measured": {"volume": 0.73, "a": 0.01, "c": 0.387}, "volume_above_measured_percent": 3.6}, {"method": "revTPSS", "program": "VASP 6.6.1", "values": {"volume": 20.98, "a": 3.271, "c": 13.586}, "minus_measured": {"volume": 0.83, "a": -0.011, "c": 0.626}, "volume_above_measured_percent": 4.1}, {"method": "r²SCAN", "program": "our DFT code", "values": {"volume": 21.76, "a": 3.315, "c": 13.718}, "minus_measured": {"volume": 1.61, "a": 0.033, "c": 0.758}, "volume_above_measured_percent": 8.0, "vCPU_hours": 0.066, "longest_run": "Our DFT code, r²SCAN single point with band energies (6 atoms, 98 k-points, bands at 63 k-points): 14 s on 4 vCPUs (Intel Xeon)"}, {"method": "r²SCAN", "program": "VASP 6.6.1", "values": {"volume": 21.74, "a": 3.314, "c": 13.721}, "minus_measured": {"volume": 1.59, "a": 0.032, "c": 0.761}, "volume_above_measured_percent": 7.9}, {"method": "r²SCAN", "program": "ABINIT 10.8.3", "values": {"volume": 21.85, "a": 3.318, "c": 13.751}, "minus_measured": {"volume": 1.7, "a": 0.036, "c": 0.791}, "volume_above_measured_percent": 8.4}, {"method": "r²SCAN+D3", "program": "our DFT code", "values": {"volume": 20.52, "a": 3.297, "c": 13.076}, "minus_measured": {"volume": 0.37, "a": 0.015, "c": 0.116}, "volume_above_measured_percent": 1.8, "vCPU_hours": 0.076, "longest_run": "Our DFT code, r²SCAN+D3 relaxation (6 atoms, 363 k-points, 4 steps): 21 s on 4 vCPUs (Intel Xeon)"}, {"method": "r²SCAN+D4", "program": "our DFT code", "values": {"volume": 20.82, "a": 3.303, "c": 13.226}, "minus_measured": {"volume": 0.67, "a": 0.021, "c": 0.266}, "volume_above_measured_percent": 3.3, "vCPU_hours": 0.068, "longest_run": "Our DFT code, r²SCAN+D4 relaxation (6 atoms, 98 k-points, 2 steps): 14 s on 4 vCPUs (Intel Xeon)"}, {"method": "r²SCAN+rVV10", "program": "our DFT code", "values": {"volume": 20.67, "a": 3.3, "c": 13.149}, "minus_measured": {"volume": 0.52, "a": 0.018, "c": 0.189}, "volume_above_measured_percent": 2.6, "vCPU_hours": 0.067, "longest_run": "Our DFT code, r²SCAN+rVV10 relaxation (6 atoms, 363 k-points, 4 steps): 14 s on 4 vCPUs (Intel Xeon 6975P-C)"}, {"method": "r²SCAN-L", "program": "VASP 6.6.1", "values": {"volume": 21.91, "a": 3.327, "c": 13.711}, "minus_measured": {"volume": 1.76, "a": 0.045, "c": 0.751}, "volume_above_measured_percent": 8.7}, {"method": "SCAN", "program": "VASP 6.6.1", "values": {"volume": 21.28, "a": 3.295, "c": 13.575}, "minus_measured": {"volume": 1.13, "a": 0.013, "c": 0.615}, "volume_above_measured_percent": 5.6}], "functionals with a Hubbard U": [{"method": "PBE+U", "program": "our DFT code", "caution": "Some of these results are doubtful; see the notes after them.", "values": {"volume": 24.33, "a": 3.337, "c": 15.137}, "minus_measured": {"volume": 4.18, "a": 0.055, "c": 2.177}, "volume_above_measured_percent": 20.7, "vCPU_hours": 0.45, "longest_run": "Our DFT code, PBE+U relaxation (6 atoms, 162 k-points, spin-polarised, 15 steps): 2.9 min on 4 vCPUs (Intel Xeon)"}], "hybrid functionals": [{"method": "B3LYP", "program": "our DFT code", "caution": "Some of these results are doubtful; see the notes after them.", "values": {"volume": 36.66}, "minus_measured": {"volume": 16.51}, "volume_above_measured_percent": 81.9, "vCPU_hours": 1.8, "longest_run": "Our DFT code, B3LYP relaxation (6 atoms, 72 k-points, 23 steps): 5.8 min on 16 vCPUs (Intel Xeon)"}, {"method": "HSE06", "program": "our DFT code", "values": {"volume": 22.97, "a": 3.287, "c": 14.73}, "minus_measured": {"volume": 2.82, "a": 0.005, "c": 1.77}, "volume_above_measured_percent": 14.0, "vCPU_hours": 0.45, "longest_run": "Our DFT code, HSE06 relaxation (6 atoms, 72 k-points, 9 steps): 31 s on 16 vCPUs (AMD EPYC)"}, {"method": "HSE06", "program": "VASP 6.6.1", "values": {"volume": 23.57, "a": 3.284, "c": 15.141}, "minus_measured": {"volume": 3.42, "a": 0.002, "c": 2.181}, "volume_above_measured_percent": 17.0}, {"method": "HSE06+D3", "program": "our DFT code", "values": {"volume": 18.93, "a": 3.236, "c": 12.522}, "minus_measured": {"volume": -1.22, "a": -0.046, "c": -0.438}, "volume_above_measured_percent": -6.1, "vCPU_hours": 0.3, "longest_run": "Our DFT code, HSE06 single point (6 atoms, 243 k-points): 19 s on 16 vCPUs (Intel Xeon)"}, {"method": "HSEsol", "program": "our DFT code", "values": {"volume": 20.5, "a": 3.258, "c": 13.381}, "minus_measured": {"volume": 0.35, "a": -0.024, "c": 0.421}, "volume_above_measured_percent": 1.7, "vCPU_hours": 0.99, "longest_run": "Our DFT code, HSEsol relaxation (6 atoms, 72 k-points, 7 steps): 2.9 min on 16 vCPUs (Intel Xeon)"}, {"method": "PBE0", "program": "our DFT code", "values": {"volume": 23.01, "a": 3.286, "c": 14.768}, "minus_measured": {"volume": 2.86, "a": 0.004, "c": 1.808}, "volume_above_measured_percent": 14.2, "vCPU_hours": 0.7, "longest_run": "Our DFT code, PBE0 relaxation (6 atoms, 72 k-points, 8 steps): 85 s on 16 vCPUs (Intel Xeon)"}, {"method": "r²SCAN0", "program": "our DFT code", "values": {"volume": 21.43, "a": 3.285, "c": 13.756}, "minus_measured": {"volume": 1.28, "a": 0.003, "c": 0.796}, "volume_above_measured_percent": 6.3, "vCPU_hours": 0.3, "longest_run": "Our DFT code, r²SCAN0 relaxation (6 atoms, 72 k-points, 5 steps): 29 s on 16 vCPUs (AMD EPYC)"}, {"method": "r²SCANh", "program": "our DFT code", "values": {"volume": 21.62, "a": 3.303, "c": 13.731}, "minus_measured": {"volume": 1.47, "a": 0.021, "c": 0.771}, "volume_above_measured_percent": 7.3, "vCPU_hours": 0.43, "longest_run": "Our DFT code, r²SCANh relaxation (6 atoms, 72 k-points, 5 steps): 57 s on 16 vCPUs (Intel Xeon)"}]}, "notes_on_the_results": {"notes_on_several_methods": [{"methods": ["AM05", "BLYP", "revPBE", "RPBE", "B3LYP"], "note": "Its relaxation moved far from the starting structure, so its bonding may differ from the real crystal's."}, {"methods": ["AM05", "BLYP", "PBE", "revPBE", "RPBE", "PBE+U", "B3LYP"], "note": "Its layers, chains or molecules are all but unbound in this functional, so its volume probably depends on where the relaxation stopped."}]}}